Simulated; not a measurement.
{"formula": "GdFe2", "space_group": "Fd-3m", "property": "formation and cohesive energy", "units": {"formation energy": "eV per atom", "cohesive energy": "eV per atom"}, "notes": ["A measured enthalpy of formation is usually for about 298 K, and from the elements in their standard states. It includes zero-point motion and the heat that the compound and its elements take up from 0 K, which a calculated formation energy leaves out.", "The starting structure is a calculated one from the Materials Project, with 6 atoms in the primitive cell.", "Each ground state has the lowest of a few collinear magnetic orders, which needn't be the real crystal's.", "A method without structure_from relaxed the crystal itself. Its time sums all of its runs on this crystal, with any search of magnetic orders. A method with structure_from starts from that ground state, whose runs its time leaves out, and so does one with relaxed_again_from, which then relaxes the crystal by its own method. Runs on elements and free atoms, which many crystals share, are mostly left out too. Machines differ, so like runs' times can differ severalfold. K-points are counted before symmetry."], "measured": [{"quantity": "enthalpy of formation", "value": -0.12, "conditions": "at 298 K, by solution calorimetry, taken here to be of the form with space group Fd-3m", "source": "quoted by Konar et al., Journal of Phase Equilibria and Diffusion, 2017"}, {"quantity": "cohesive energy", "value": 4.36, "conditions": "as an enthalpy, which we made from the first enthalpy of formation above and the elements' measured enthalpies of atomisation at 298 K", "source": "for the elements, Li, A Compendium of Geochemistry, 2000, Table I-2, mostly from the NBS tables of 1982; McBride et al., NASA Glenn Coefficients for Calculating Thermodynamic Properties of Individual Species, 2002", "remark": "Vibrations, and the free atoms' spin–orbit coupling, usually put such a value below the cohesive energy that is calculated without them, most of all with light or with heavy elements."}], "calculated": {"learned potentials": [{"method": "MACE-MPA-0 (a learned potential that was trained on PBE), at its own relaxed structure and not DFT's", "program": "UPET 0.3.1; MACE 0.3.16; ASE 3.30", "values": {"formation energy": -0.017}, "minus_measured": {"formation energy": 0.103}, "vCPU_hours": 0.34, "longest_run": "The learned potentials MACE-MPA-0, PET-OMat and PET-OMATPES, relaxation in each (38 atoms): 49 s on 4 vCPUs (AMD EPYC)", "time_is_shared_with": ["PET-OMATPES", "PET-OMat"]}, {"method": "PET-OMat (a learned potential that was trained on PBE), at its own relaxed structure and not DFT's", "program": "UPET 0.3.1; MACE 0.3.16; ASE 3.30", "values": {"formation energy": 0.019}, "minus_measured": {"formation energy": 0.139}, "vCPU_hours": 0.34, "longest_run": "The learned potentials MACE-MPA-0, PET-OMat and PET-OMATPES, relaxation in each (38 atoms): 49 s on 4 vCPUs (AMD EPYC)", "time_is_shared_with": ["PET-OMATPES", "MACE-MPA-0"]}, {"method": "PET-OMATPES (a learned potential that was trained on r²SCAN), at its own relaxed structure and not DFT's", "program": "UPET 0.3.1; MACE 0.3.16; ASE 3.30", "notes": ["In our tests against r²SCAN, PET-OMATPES's formation energies were typically 0.1 eV too high for each Fe (with a scatter of 0.15)."], "values": {"formation energy": 0.12}, "minus_measured": {"formation energy": 0.24}, "vCPU_hours": 0.34, "longest_run": "The learned potentials MACE-MPA-0, PET-OMat and PET-OMATPES, relaxation in each (38 atoms): 49 s on 4 vCPUs (AMD EPYC)", "time_is_shared_with": ["PET-OMat", "MACE-MPA-0"]}], "the local density approximation": [{"method": "LDA", "program": "our DFT code", "notes": ["Its PAW files were made for PBE, and in tests two programs' LDA formation energies typically differed by 0.01 eV per atom, and by 0.02 in oxides."], "values": {"formation energy": -0.028}, "minus_measured": {"formation energy": 0.092}, "magnetic_order": "ferrimagnetic", "vCPU_hours": 1.9, "longest_run": "Our DFT code, LDA single point (12 atoms, 216 k-points, spin-polarised, light settings): 2.1 min on 16 vCPUs (AMD EPYC)", "notes_on_the_results": {"notes": ["Its formation energy is from hcp Gd (space group P6_3/mmc, antiferromagnetic in LDA, unlike the real metal) and hcp Fe (space group P6_3/mmc; LDA puts this form 160 meV per atom lower than bcc Fe)."]}}], "GGAs": [{"method": "AM05", "program": "VASP 6.6.1", "values": {"formation energy": -0.043}, "minus_measured": {"formation energy": 0.077}, "magnetic_order": "ferrimagnetic", "notes_on_the_results": {"notes": ["Its formation energy is from hcp Gd (space group P6_3/mmc, antiferromagnetic in AM05, unlike the real metal) and hcp Fe (space group P6_3/mmc, antiferromagnetic in AM05, unlike the real metal; AM05 puts this form 46 meV per atom lower than bcc Fe)."]}}, {"method": "BLYP", "program": "our DFT code", "values": {"formation energy": -0.1}, "minus_measured": {"formation energy": 0.02}, "magnetic_order": "ferrimagnetic", "vCPU_hours": 0.93, "longest_run": "Our DFT code, BLYP single point (6 atoms, 7×7×7 k-mesh, spin-polarised, light settings): 1.7 min on 4 vCPUs (AMD EPYC)", "notes_on_the_results": {"notes": ["Its formation energy is from hcp Gd (space group P6_3/mmc, antiferromagnetic in BLYP, unlike the real metal) and ferromagnetic bcc Fe (space group Im-3m)."]}}, {"method": "PBE", "program": "VASP 6.6.1", "values": {"formation energy": -0.067}, "minus_measured": {"formation energy": 0.053}, "magnetic_order": "ferrimagnetic", "notes_on_the_results": {"notes": ["Its formation energy is from hcp Gd (space group P6_3/mmc, antiferromagnetic in PBE, unlike the real metal) and ferromagnetic bcc Fe (space group Im-3m)."]}}, {"method": "PBE", "program": "our DFT code", "values": {"formation energy": -0.071}, "minus_measured": {"formation energy": 0.049}, "magnetic_order": "ferrimagnetic", "vCPU_hours": 1.9, "longest_run": "Our DFT code, PBE single point (12 atoms, 216 k-points, spin-polarised, light settings): 3.8 min on 16 vCPUs (Intel Xeon)", "notes_on_the_results": {"notes": ["Its formation energy is from hcp Gd (space group P6_3/mmc, antiferromagnetic in PBE, unlike the real metal) and ferromagnetic bcc Fe (space group Im-3m)."]}}, {"method": "PBEsol", "program": "our DFT code", "values": {"formation energy": -0.066}, "minus_measured": {"formation energy": 0.054}, "magnetic_order": "ferrimagnetic", "vCPU_hours": 1.3, "longest_run": "Our DFT code, PBEsol single point (12 atoms, 216 k-points, spin-polarised, light settings): 2.4 min on 4 vCPUs (AMD EPYC)", "notes_on_the_results": {"notes": ["Its formation energy is from hcp Gd (space group P6_3/mmc, antiferromagnetic in PBEsol, unlike the real metal) and hcp Fe (space group P6_3/mmc, antiferromagnetic in PBEsol, unlike the real metal; PBEsol puts this form 37 meV per atom lower than bcc Fe)."]}}, {"method": "PBEsol", "program": "VASP 6.6.1", "values": {"formation energy": -0.064}, "minus_measured": {"formation energy": 0.056}, "magnetic_order": "ferrimagnetic", "notes_on_the_results": {"notes": ["Its formation energy is from hcp Gd (space group P6_3/mmc, antiferromagnetic in PBEsol, unlike the real metal) and hcp Fe (space group P6_3/mmc, antiferromagnetic in PBEsol, unlike the real metal; PBEsol puts this form 36 meV per atom lower than bcc Fe)."]}}, {"method": "revPBE", "program": "our DFT code", "values": {"formation energy": -0.065}, "minus_measured": {"formation energy": 0.055}, "magnetic_order": "ferrimagnetic", "vCPU_hours": 1.0, "longest_run": "Our DFT code, revPBE single point (6 atoms, 7×7×7 k-mesh, spin-polarised, light settings): 2.3 min on 4 vCPUs (AMD EPYC)"}, {"method": "RPBE", "program": "our DFT code", "values": {"formation energy": -0.062}, "minus_measured": {"formation energy": 0.058}, "magnetic_order": "ferrimagnetic", "vCPU_hours": 1.2, "longest_run": "Our DFT code, RPBE single point (6 atoms, 7×7×7 k-mesh, spin-polarised, light settings): 3.7 min on 4 vCPUs (AMD EPYC)"}], "GGAs with dispersion forces": [{"method": "BEEF-vdW", "program": "VASP 6.6.1", "values": {"formation energy": -0.069}, "minus_measured": {"formation energy": 0.051}, "magnetic_order": "ferrimagnetic", "notes_on_the_results": {"notes": ["Its formation energy is from hcp Gd (space group P6_3/mmc, antiferromagnetic in BEEF-vdW, unlike the real metal) and ferromagnetic bcc Fe (space group Im-3m)."]}}, {"method": "optB88-vdW", "program": "VASP 6.6.1", "values": {"formation energy": -0.105}, "minus_measured": {"formation energy": 0.015}, "magnetic_order": "ferrimagnetic", "notes_on_the_results": {"notes": ["Its formation energy is from hcp Gd (space group P6_3/mmc, antiferromagnetic in optB88-vdW, unlike the real metal) and ferromagnetic bcc Fe (space group Im-3m)."]}}, {"method": "PBE+D3", "program": "our DFT code", "values": {"formation energy": -0.113}, "minus_measured": {"formation energy": 0.007}, "magnetic_order": "ferrimagnetic", "vCPU_hours": 1.5, "longest_run": "Our DFT code, PBE+D3 single point (12 atoms, 216 k-points, spin-polarised, light settings): 3.5 min on 4 vCPUs (AMD EPYC)", "notes_on_the_results": {"notes": ["Its formation energy is from hcp Gd (space group P6_3/mmc, antiferromagnetic in PBE+D3, unlike the real metal) and ferromagnetic bcc Fe (space group Im-3m)."]}}, {"method": "rev-vdW-DF2", "program": "VASP 6.6.1", "values": {"formation energy": -0.094}, "minus_measured": {"formation energy": 0.026}, "magnetic_order": "ferrimagnetic", "notes_on_the_results": {"notes": ["Its formation energy is from hcp Gd (space group P6_3/mmc, antiferromagnetic in rev-vdW-DF2, unlike the real metal) and ferromagnetic bcc Fe (space group Im-3m)."]}}, {"method": "revPBE+D3", "program": "our DFT code", "values": {"formation energy": -0.129}, "minus_measured": {"formation energy": -0.009}, "magnetic_order": "ferrimagnetic", "vCPU_hours": 1.5, "longest_run": "Our DFT code, revPBE+D3 single point (12 atoms, 216 k-points, spin-polarised, light settings): 2.8 min on 4 vCPUs (AMD EPYC)", "notes_on_the_results": {"notes": ["Its formation energy is from hcp Gd (space group P6_3/mmc, antiferromagnetic in revPBE+D3, unlike the real metal) and ferromagnetic bcc Fe (space group Im-3m)."]}}, {"method": "rVV10", "program": "VASP 6.6.1", "values": {"formation energy": -0.088}, "minus_measured": {"formation energy": 0.032}, "magnetic_order": "ferrimagnetic", "notes_on_the_results": {"notes": ["Its formation energy is from hcp Gd (space group P6_3/mmc, antiferromagnetic in rVV10, unlike the real metal) and ferromagnetic bcc Fe (space group Im-3m)."]}}, {"method": "vdW-DF2", "program": "VASP 6.6.1", "values": {"formation energy": -0.11}, "minus_measured": {"formation energy": 0.01}, "magnetic_order": "ferrimagnetic", "notes_on_the_results": {"notes": ["Its formation energy is from hcp Gd (space group P6_3/mmc, antiferromagnetic in vdW-DF2, unlike the real metal) and ferromagnetic bcc Fe (space group Im-3m)."]}}, {"method": "vdW-DF3-opt2", "program": "VASP 6.6.1", "values": {"formation energy": -0.097}, "minus_measured": {"formation energy": 0.023}, "magnetic_order": "ferrimagnetic", "notes_on_the_results": {"notes": ["Its formation energy is from hcp Gd (space group P6_3/mmc, antiferromagnetic in vdW-DF3-opt2, unlike the real metal) and ferromagnetic bcc Fe (space group Im-3m)."]}}, {"method": "BEEF-vdW, with its ensemble's spread", "program": "VASP 6.6.1", "relaxed_again_from": "r²SCAN", "magnetic_order_of_its_ground_state": "ferrimagnetic", "uncertainty_of_the_calculation": {"formation energy": 0.06}, "values": {"formation energy": -0.069}, "minus_measured": {"formation energy": 0.051}}], "meta-GGAs": [{"method": "LAK", "program": "VASP 6.6.1", "values": {"formation energy": 0.041}, "minus_measured": {"formation energy": 0.161}, "magnetic_order": "ferrimagnetic"}, {"method": "r²SCAN", "program": "our DFT code", "values": {"formation energy": 0.002, "cohesive energy": 4.45}, "minus_measured": {"formation energy": 0.122, "cohesive energy": 0.09}, "magnetic_order": "ferrimagnetic", "vCPU_hours": 0.74, "longest_run": "Our DFT code, r²SCAN relaxation (12 atoms, 245 k-points, spin-polarised, 7 steps): 54 s on 16 vCPUs (AMD EPYC)"}, {"method": "r²SCAN", "program": "VASP 6.6.1", "values": {"formation energy": 0.006, "cohesive energy": 4.44}, "minus_measured": {"formation energy": 0.126, "cohesive energy": 0.08}, "magnetic_order": "ferrimagnetic"}, {"method": "r²SCAN+D3", "program": "our DFT code", "values": {"formation energy": -0.015}, "minus_measured": {"formation energy": 0.105}, "magnetic_order": "ferrimagnetic", "vCPU_hours": 0.75, "longest_run": "Our DFT code, r²SCAN+D3 single point (6 atoms, 7×7×7 k-mesh, spin-polarised, light settings): 65 s on 4 vCPUs (AMD EPYC)"}, {"method": "r²SCAN+D4", "program": "our DFT code", "values": {"formation energy": 0.0}, "minus_measured": {"formation energy": 0.12}, "magnetic_order": "ferrimagnetic", "vCPU_hours": 0.81, "longest_run": "Our DFT code, r²SCAN+D4 relaxation (12 atoms, 245 k-points, spin-polarised, 7 steps): 63 s on 16 vCPUs (AMD EPYC)"}, {"method": "r²SCAN+rVV10", "program": "our DFT code", "values": {"formation energy": -0.008, "cohesive energy": 4.72}, "minus_measured": {"formation energy": 0.112, "cohesive energy": 0.36}, "magnetic_order": "ferrimagnetic", "vCPU_hours": 1.1, "longest_run": "Our DFT code, r²SCAN+rVV10 single point (6 atoms, 7×7×7 k-mesh, spin-polarised, light settings): 2.1 min on 4 vCPUs (AMD EPYC)"}], "hybrid functionals": [{"method": "B3LYP", "program": "our DFT code", "values": {"formation energy": 0.045}, "minus_measured": {"formation energy": 0.165}, "magnetic_order": "ferrimagnetic", "vCPU_hours": 5.0, "longest_run": "Our DFT code, B3LYP relaxation (6 atoms, 5×5×5 k-mesh, spin-polarised, 5 steps): 4.4 min on 16 vCPUs (AMD EPYC)"}, {"method": "HSE06", "program": "our DFT code", "values": {"formation energy": 0.088}, "minus_measured": {"formation energy": 0.208}, "magnetic_order": "ferrimagnetic", "vCPU_hours": 3.3, "longest_run": "Our DFT code, HSE06 relaxation (6 atoms, 5×5×5 k-mesh, spin-polarised, 8 steps): 4.4 min on 16 vCPUs (AMD EPYC)"}, {"method": "HSE06+D3", "program": "our DFT code", "values": {"formation energy": 0.037}, "minus_measured": {"formation energy": 0.157}, "magnetic_order": "ferrimagnetic", "vCPU_hours": 3.0, "longest_run": "Our DFT code, HSE06+D3 relaxation (6 atoms, 5×5×5 k-mesh, spin-polarised, 4 steps): 2.3 min on 16 vCPUs (Intel Xeon)"}, {"method": "HSEsol", "program": "our DFT code", "values": {"formation energy": 0.089}, "minus_measured": {"formation energy": 0.209}, "magnetic_order": "ferrimagnetic", "vCPU_hours": 3.7, "longest_run": "Our DFT code, HSEsol relaxation (6 atoms, 5×5×5 k-mesh, spin-polarised, 4 steps): 6.0 min on 16 vCPUs (Intel Xeon)"}, {"method": "PBE0", "program": "our DFT code", "values": {"formation energy": 0.093}, "minus_measured": {"formation energy": 0.213}, "magnetic_order": "ferrimagnetic", "vCPU_hours": 4.5, "longest_run": "Our DFT code, PBE0 relaxation (6 atoms, 5×5×5 k-mesh, spin-polarised, 4 steps): 4.4 min on 16 vCPUs (AMD EPYC)"}, {"method": "r²SCAN0", "program": "our DFT code", "values": {"formation energy": 0.079}, "minus_measured": {"formation energy": 0.199}, "magnetic_order": "ferrimagnetic", "vCPU_hours": 6.1, "longest_run": "Our DFT code, r²SCAN0 relaxation (6 atoms, 5×5×5 k-mesh, spin-polarised, 2 steps): 5.0 min on 16 vCPUs (Intel Xeon)", "notes_on_the_results": {"notes": ["Its formation energy is from hcp Gd (space group P6_3/mmc, antiferromagnetic in the lowest state that our search found in r²SCAN0, unlike the real metal) and ferromagnetic bcc Fe (space group Im-3m)."]}}, {"method": "r²SCANh", "program": "our DFT code", "values": {"formation energy": 0.063}, "minus_measured": {"formation energy": 0.183}, "magnetic_order": "ferrimagnetic", "vCPU_hours": 4.2, "longest_run": "Our DFT code, r²SCANh relaxation (6 atoms, 5×5×5 k-mesh, spin-polarised, 4 steps): 3.7 min on 16 vCPUs (Intel Xeon)"}]}, "without_a_value": [{"methods": ["optB86b-vdW in VASP"], "why": "It ran, and gave no value of this that we count. Its report says: Elemental Fe couldn't be calculated in optB86b-vdW, so there is no formation energy."}, {"methods": ["vdW-DF-cx in VASP"], "why": "It gave no result. The electrons settled in another state when the bands were calculated."}, {"methods": ["r²SCAN in ABINIT"], "why": "It gave no result. The electrons did not reach self-consistency."}, {"methods": ["PBE+U in our DFT code"], "why": "Our set-up doesn't run it: PBE+U's Hubbard U and elements' energies were fitted to oxides, and don't hold in an alloy."}, {"methods": ["SCAN in VASP"], "why": "Our set-up doesn't run it."}, {"methods": ["revTPSS in VASP"], "why": "Our set-up doesn't run it."}, {"methods": ["MS2 in VASP"], "why": "Our set-up doesn't run it."}, {"methods": ["r²SCAN-L in VASP"], "why": "Our set-up doesn't run it."}, {"methods": ["OFR2 in VASP"], "why": "Our set-up doesn't run it."}, {"methods": ["AFQMC on cohesion, on r²SCAN in our DFT code"], "why": "Our set-up doesn't run it: AFQMC isn't set up for Gd, for want of an atomic dataset with which its Hartree–Fock and RPA parts are known to be sound."}, {"methods": ["diffusion Monte Carlo on cohesion, on r²SCAN in our DFT code"], "why": "Our set-up doesn't run it: This tool has no energy for a free atom of Gd."}, {"methods": ["the RPA on formation and cohesion, on r²SCAN in our DFT code"], "why": "It gave no result. Started afresh, as the RPA's runs are, r²SCAN didn't reach the state that it was relaxed in. It changed one Gd atom's moment from 7.6 to 6.9 μB."}]}